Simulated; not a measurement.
{"formula": "CoAl", "space_group": "Pm-3m", "property": "formation and cohesive energy", "units": {"formation energy": "eV per atom", "cohesive energy": "eV per atom"}, "notes": ["A measured enthalpy of formation is usually for about 298 K, and from the elements in their standard states. It includes zero-point motion and the heat that the compound and its elements take up from 0 K, which a calculated formation energy leaves out.", "The starting structure is a calculated one from the Open Quantum Materials Database, with 2 atoms in the primitive cell.", "Each ground state has the lowest of a few collinear magnetic orders, which needn't be the real crystal's.", "A method without structure_from relaxed the crystal itself. Its time sums all of its runs on this crystal, with any search of magnetic orders. A method with structure_from starts from that ground state, whose runs its time leaves out, and so does one with relaxed_again_from, which then relaxes the crystal by its own method. Runs on elements and free atoms, which many crystals share, are mostly left out too. Machines differ, so like runs' times can differ severalfold. K-points are counted before symmetry."], "measured": [{"quantity": "enthalpy of formation", "value": -0.561, "conditions": "give or take 0.03, by calorimetry, though another measurement gave -0.694 eV, taken here to be of the form with space group Pm-3m", "source": "quoted by Saal and Wolverton, arXiv:1210.1364, 2012"}, {"quantity": "cohesive energy", "value": 4.49, "conditions": "as an enthalpy, which we made from the first enthalpy of formation above and the elements' measured enthalpies of atomisation at 298 K", "source": "for the elements, McBride et al., NASA Glenn Coefficients for Calculating Thermodynamic Properties of Individual Species, 2002; Cox et al., CODATA Key Values for Thermodynamics, 1989", "remark": "Vibrations, and the free atoms' spin–orbit coupling, usually put such a value below the cohesive energy that is calculated without them, most of all with light or with heavy elements."}], "calculated": {"learned potentials": [{"method": "MACE-MPA-0 (a learned potential that was trained on PBE), at its own relaxed structure and not DFT's", "program": "UPET 0.3.1; MACE 0.3.16; ASE 3.30", "values": {"formation energy": -0.607}, "minus_measured": {"formation energy": -0.046}, "vCPU_hours": 0.21, "longest_run": "The learned potentials MACE-MPA-0, PET-MAD, PET-OMat and PET-OMATPES, relaxation in each (11 atoms): 26 s on 4 vCPUs (AMD EPYC)", "time_is_shared_with": ["PET-OMATPES", "PET-OMat"]}, {"method": "PET-OMat (a learned potential that was trained on PBE), at its own relaxed structure and not DFT's", "program": "UPET 0.3.1; MACE 0.3.16; ASE 3.30", "values": {"formation energy": -0.608}, "minus_measured": {"formation energy": -0.047}, "vCPU_hours": 0.21, "longest_run": "The learned potentials MACE-MPA-0, PET-MAD, PET-OMat and PET-OMATPES, relaxation in each (11 atoms): 26 s on 4 vCPUs (AMD EPYC)", "time_is_shared_with": ["PET-OMATPES", "MACE-MPA-0"]}, {"method": "PET-OMATPES (a learned potential that was trained on r²SCAN), at its own relaxed structure and not DFT's", "program": "UPET 0.3.1; MACE 0.3.16; ASE 3.30", "notes": ["In our tests against r²SCAN, PET-OMATPES's formation energies were typically 0.1 eV too low for each Co (with a scatter of 0.1)."], "values": {"formation energy": -0.569}, "minus_measured": {"formation energy": -0.008}, "vCPU_hours": 0.21, "longest_run": "The learned potentials MACE-MPA-0, PET-MAD, PET-OMat and PET-OMATPES, relaxation in each (11 atoms): 26 s on 4 vCPUs (AMD EPYC)", "time_is_shared_with": ["PET-OMat", "MACE-MPA-0"]}], "the local density approximation": [{"method": "LDA", "program": "our DFT code", "notes": ["Its PAW files were made for PBE, and in tests two programs' LDA formation energies typically differed by 0.01 eV per atom, and by 0.02 in oxides."], "values": {"formation energy": -0.677}, "minus_measured": {"formation energy": -0.116}, "magnetic_order": "none", "vCPU_hours": 0.06, "longest_run": "Our DFT code, LDA relaxation (2 atoms, 9,826 k-points, 4 steps): 7 s on 4 vCPUs (AMD EPYC)"}], "GGAs": [{"method": "AM05", "program": "VASP 6.6.1", "values": {"formation energy": -0.618}, "minus_measured": {"formation energy": -0.057}, "magnetic_order": "none"}, {"method": "BLYP", "program": "our DFT code", "values": {"formation energy": -0.589}, "minus_measured": {"formation energy": -0.028}, "magnetic_order": "none", "vCPU_hours": 0.068, "longest_run": "Our DFT code, BLYP single point (4 atoms, 1,728 k-points, spin-polarised, light settings): 7 s on 4 vCPUs (AMD EPYC)"}, {"method": "PBE", "program": "VASP 6.6.1", "values": {"formation energy": -0.594}, "minus_measured": {"formation energy": -0.033}, "magnetic_order": "none"}, {"method": "PBE", "program": "our DFT code", "values": {"formation energy": -0.592}, "minus_measured": {"formation energy": -0.031}, "magnetic_order": "none", "vCPU_hours": 0.062, "longest_run": "Our DFT code, PBE relaxation (2 atoms, 9,826 k-points, 5 steps): 7 s on 4 vCPUs (AMD EPYC)"}, {"method": "PBEsol", "program": "our DFT code", "values": {"formation energy": -0.617}, "minus_measured": {"formation energy": -0.056}, "magnetic_order": "none", "vCPU_hours": 0.068, "longest_run": "Our DFT code, PBEsol relaxation (2 atoms, 9,826 k-points, 5 steps): 7 s on 4 vCPUs (AMD EPYC)"}, {"method": "PBEsol", "program": "VASP 6.6.1", "values": {"formation energy": -0.618}, "minus_measured": {"formation energy": -0.057}, "magnetic_order": "none"}, {"method": "revPBE", "program": "our DFT code", "values": {"formation energy": -0.568}, "minus_measured": {"formation energy": -0.007}, "magnetic_order": "none", "vCPU_hours": 0.064, "longest_run": "Our DFT code, revPBE relaxation (2 atoms, 4,000 k-points, 5 steps): 6 s on 4 vCPUs (AMD EPYC)"}, {"method": "RPBE", "program": "our DFT code", "values": {"formation energy": -0.559}, "minus_measured": {"formation energy": 0.002}, "magnetic_order": "none", "vCPU_hours": 0.067, "longest_run": "Our DFT code, RPBE single point (4 atoms, 1,728 k-points, spin-polarised, light settings): 7 s on 4 vCPUs (AMD EPYC)"}], "GGAs with dispersion forces": [{"method": "BEEF-vdW", "program": "VASP 6.6.1", "values": {"formation energy": -0.58}, "minus_measured": {"formation energy": -0.019}, "magnetic_order": "none"}, {"method": "optB86b-vdW", "program": "VASP 6.6.1", "values": {"formation energy": -0.604}, "minus_measured": {"formation energy": -0.043}, "magnetic_order": "none"}, {"method": "optB88-vdW", "program": "VASP 6.6.1", "values": {"formation energy": -0.612}, "minus_measured": {"formation energy": -0.051}, "magnetic_order": "none"}, {"method": "PBE+D3", "program": "our DFT code", "values": {"formation energy": -0.65}, "minus_measured": {"formation energy": -0.089}, "magnetic_order": "none", "vCPU_hours": 0.064, "longest_run": "Our DFT code, PBE+D3 relaxation (2 atoms, 9,826 k-points, 5 steps): 7 s on 4 vCPUs (AMD EPYC)"}, {"method": "rev-vdW-DF2", "program": "VASP 6.6.1", "values": {"formation energy": -0.611}, "minus_measured": {"formation energy": -0.05}, "magnetic_order": "none"}, {"method": "revPBE+D3", "program": "our DFT code", "values": {"formation energy": -0.679}, "minus_measured": {"formation energy": -0.118}, "magnetic_order": "none", "vCPU_hours": 0.068, "longest_run": "Our DFT code, revPBE+D3 relaxation (2 atoms, 9,826 k-points, 4 steps): 8 s on 4 vCPUs (AMD EPYC)"}, {"method": "rVV10", "program": "VASP 6.6.1", "values": {"formation energy": -0.6}, "minus_measured": {"formation energy": -0.039}, "magnetic_order": "none"}, {"method": "vdW-DF-cx", "program": "VASP 6.6.1", "values": {"formation energy": -0.604}, "minus_measured": {"formation energy": -0.043}, "magnetic_order": "none"}, {"method": "vdW-DF2", "program": "VASP 6.6.1", "values": {"formation energy": -0.595}, "minus_measured": {"formation energy": -0.034}, "magnetic_order": "none"}, {"method": "vdW-DF3-opt2", "program": "VASP 6.6.1", "values": {"formation energy": -0.616}, "minus_measured": {"formation energy": -0.055}, "magnetic_order": "none"}, {"method": "BEEF-vdW, with its ensemble's spread", "program": "VASP 6.6.1", "relaxed_again_from": "r²SCAN", "uncertainty_of_the_calculation": {"formation energy": 0.07}, "values": {"formation energy": -0.58}, "minus_measured": {"formation energy": -0.019}}], "meta-GGAs": [{"method": "LAK", "program": "VASP 6.6.1", "values": {"formation energy": -0.409}, "minus_measured": {"formation energy": 0.152}, "magnetic_order": "antiferromagnetic"}, {"method": "MS2", "program": "VASP 6.6.1", "notes": ["In our tests on magnetic metals, MS2's runs in VASP on one structure settled in states up to 0.17 eV per atom apart."], "values": {"formation energy": -0.564}, "minus_measured": {"formation energy": -0.003}, "magnetic_order": "antiferromagnetic", "notes_on_the_results": {"notes": ["Its formation energy is from ferromagnetic fcc Co (space group Fm-3m, not its usual form) and fcc Al (space group Fm-3m)."]}}, {"method": "OFR2", "program": "VASP 6.6.1", "notes": ["In our tests this functional took one or more elements, which it isn't run on, to energies that seem too low by over 0.1 eV per atom. A compound could do the same."], "values": {"formation energy": -0.593}, "minus_measured": {"formation energy": -0.032}, "magnetic_order": "none"}, {"method": "revTPSS", "program": "VASP 6.6.1", "notes": ["In our tests this functional took one or more elements, which it isn't run on, to energies that seem too low by over 0.1 eV per atom. A compound could do the same."], "values": {"formation energy": -0.592}, "minus_measured": {"formation energy": -0.031}, "magnetic_order": "none"}, {"method": "r²SCAN", "program": "our DFT code", "values": {"formation energy": -0.537, "cohesive energy": 4.7}, "minus_measured": {"formation energy": 0.024, "cohesive energy": 0.21}, "magnetic_order": "antiferromagnetic", "vCPU_hours": 0.24, "longest_run": "Our DFT code, r²SCAN relaxation (4 atoms, 5,488 k-points, spin-polarised, 5 steps): 16 s on 16 vCPUs (Intel Xeon)", "notes_on_the_results": {"notes": ["Its formation energy is from ferromagnetic fcc Co (space group Fm-3m, lower in r²SCAN than its usual form) and fcc Al (space group Fm-3m)."]}}, {"method": "r²SCAN", "program": "VASP 6.6.1", "values": {"formation energy": -0.541, "cohesive energy": 4.69}, "minus_measured": {"formation energy": 0.02, "cohesive energy": 0.2}, "magnetic_order": "antiferromagnetic", "notes_on_the_results": {"notes": ["Its formation energy is from ferromagnetic fcc Co (space group Fm-3m, lower in r²SCAN than its usual form) and fcc Al (space group Fm-3m)."]}}, {"method": "r²SCAN+D3", "program": "our DFT code", "values": {"formation energy": -0.565}, "minus_measured": {"formation energy": -0.004}, "magnetic_order": "antiferromagnetic", "vCPU_hours": 0.26, "longest_run": "Our DFT code, r²SCAN+D3 relaxation (4 atoms, 5,488 k-points, spin-polarised, 5 steps): 17 s on 16 vCPUs (Intel Xeon)"}, {"method": "r²SCAN+D4", "program": "our DFT code", "values": {"formation energy": -0.555}, "minus_measured": {"formation energy": 0.006}, "magnetic_order": "antiferromagnetic", "vCPU_hours": 0.39, "longest_run": "Our DFT code, r²SCAN+D4 relaxation (4 atoms, 5,488 k-points, spin-polarised, 5 steps): 27 s on 16 vCPUs (Intel Xeon)"}, {"method": "r²SCAN+rVV10", "program": "our DFT code", "values": {"formation energy": -0.534, "cohesive energy": 4.9}, "minus_measured": {"formation energy": 0.027, "cohesive energy": 0.41}, "magnetic_order": "antiferromagnetic", "vCPU_hours": 0.32, "longest_run": "Our DFT code, r²SCAN+rVV10 single point with band energies (4 atoms, 5,488 k-points, bands at 405 k-points, spin-polarised): 21 s on 16 vCPUs (Intel Xeon)", "notes_on_the_results": {"notes": ["Its formation energy is from ferromagnetic fcc Co (space group Fm-3m, lower in r²SCAN+rVV10 than its usual form) and fcc Al (space group Fm-3m)."]}}, {"method": "r²SCAN-L", "program": "VASP 6.6.1", "notes": ["In our tests this functional took one or more elements, which it isn't run on, to energies that seem too low by over 0.1 eV per atom. A compound could do the same."], "values": {"formation energy": -0.581}, "minus_measured": {"formation energy": -0.02}, "magnetic_order": "none", "notes_on_the_results": {"notes": ["Its formation energy is from ferromagnetic fcc Co (space group Fm-3m, not its usual form) and fcc Al (space group Fm-3m)."]}}], "hybrid functionals": [{"method": "B3LYP", "program": "our DFT code", "values": {"formation energy": -0.545}, "minus_measured": {"formation energy": 0.016}, "magnetic_order": "antiferromagnetic", "vCPU_hours": 7.6, "longest_run": "Our DFT code, B3LYP relaxation (4 atoms, 1,024 k-points, spin-polarised, 5 steps): 10 min on 16 vCPUs (Intel Xeon)"}, {"method": "HSE06", "program": "our DFT code", "values": {"formation energy": -0.498}, "minus_measured": {"formation energy": 0.063}, "magnetic_order": "antiferromagnetic", "vCPU_hours": 7.8, "longest_run": "Our DFT code, HSE06 relaxation (4 atoms, 1,024 k-points, spin-polarised, 5 steps): 14 min on 16 vCPUs (Intel Xeon)"}, {"method": "HSE06+D3", "program": "our DFT code", "values": {"formation energy": -0.568}, "minus_measured": {"formation energy": -0.007}, "magnetic_order": "antiferromagnetic", "vCPU_hours": 6.9, "longest_run": "Our DFT code, HSE06+D3 relaxation (4 atoms, 1,024 k-points, spin-polarised, 5 steps): 8.0 min on 16 vCPUs (Intel Xeon)"}, {"method": "HSEsol", "program": "our DFT code", "values": {"formation energy": -0.526}, "minus_measured": {"formation energy": 0.035}, "magnetic_order": "antiferromagnetic", "vCPU_hours": 8.3, "longest_run": "Our DFT code, HSEsol relaxation (2 atoms, 2,048 k-points, spin-polarised, 4 steps): 8.4 min on 16 vCPUs (Intel Xeon)"}, {"method": "PBE0", "program": "our DFT code", "values": {"formation energy": -0.526}, "minus_measured": {"formation energy": 0.035}, "magnetic_order": "antiferromagnetic", "vCPU_hours": 6.0, "longest_run": "Our DFT code, PBE0 relaxation (4 atoms, 1,024 k-points, spin-polarised, 5 steps): 9.9 min on 16 vCPUs (AMD EPYC)"}, {"method": "r²SCAN0", "program": "our DFT code", "notes": ["Its formation energy is from hcp Co (space group P6_3/mmc, antiferromagnetic in the lowest state that our search found in r²SCAN0, unlike the real metal) and fcc Al (space group Fm-3m)."], "values": {"formation energy": -0.559}, "minus_measured": {"formation energy": 0.002}, "magnetic_order": "antiferromagnetic", "vCPU_hours": 13, "longest_run": "Our DFT code, r²SCAN0 relaxation (4 atoms, 1,024 k-points, spin-polarised, 7 steps): 20 min on 16 vCPUs (Intel Xeon)"}, {"method": "r²SCANh", "program": "our DFT code", "values": {"formation energy": -0.514}, "minus_measured": {"formation energy": 0.047}, "magnetic_order": "antiferromagnetic", "vCPU_hours": 7.2, "longest_run": "Our DFT code, r²SCANh relaxation (4 atoms, 1,024 k-points, spin-polarised, 5 steps): 12 min on 16 vCPUs (Intel Xeon)"}]}, "without_a_value": [{"methods": ["PBE+U in our DFT code"], "why": "Our set-up doesn't run it: PBE+U's Hubbard U and elements' energies were fitted to oxides, and don't hold in an alloy."}, {"methods": ["SCAN in VASP"], "why": "Our set-up doesn't run it."}, {"methods": ["AFQMC on cohesion, on r²SCAN in our DFT code"], "why": "Our set-up doesn't run it: As it's set up here, AFQMC walks closed shells at one k-point, so it takes only an insulator without moments, and this crystal isn't one."}, {"methods": ["diffusion Monte Carlo on cohesion, on r²SCAN in our DFT code"], "why": "Our set-up doesn't run it: As it's set up here, diffusion Monte Carlo takes only an insulator without moments, and this crystal isn't one."}, {"methods": ["the RPA on formation and cohesion, on r²SCAN in our DFT code"], "why": "It gave no result. With the coarse k-mesh and low cutoff of one of the RPA's runs, r²SCAN gives it other moments than with fine settings."}]}